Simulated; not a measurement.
{"formula": "Be2SiO4", "space_group": "R-3", "property": "sound and Debye temperature", "units": {"longitudinal speed of sound": "km/s", "Debye temperature": "K"}, "notes": ["The starting structure is a measured one from the Crystallography Open Database, with 42 atoms in the primitive cell.", "A method without structure_from relaxed the crystal itself. Its time sums all of its runs on this crystal, with any search of magnetic orders. A method with structure_from starts from that ground state, whose runs its time leaves out, and so does one with relaxed_again_from, which then relaxes the crystal by its own method. Runs on elements and free atoms, which many crystals share, are mostly left out too. Machines differ, so like runs' times can differ severalfold. K-points are counted before symmetry."], "measured": [{"quantity": "longitudinal speed of sound", "value": 10.79, "source": "quoted by Singh et al., ChemPhysChem, 2024"}, {"quantity": "Debye temperature", "value": 939, "conditions": "from the low-temperature heat capacity", "source": "assessed by Robie, USGS Open-File Report 88-663, 1988"}], "calculated": {"hybrid functionals": [{"method": "B3LYP, from the polycrystal's moduli", "program": "dft", "structure_from": "B3LYP", "calculation": "small strains in a hybrid", "notes": ["The DFT code strained the relaxed crystal in B3LYP. Its stresses are corrected for a coarse k-mesh by runs of r²SCAN."], "values": {"Debye temperature": 959}, "minus_measured": {"Debye temperature": 20}, "vCPU_hours": 1.2, "longest_run": "r²SCAN relaxation in a fixed cell for the elastic constants (42 atoms, 4×4×4 k-mesh, 4 steps): 38 s on 16 vCPUs (Intel Xeon)"}, {"method": "HSE06+D3, from the polycrystal's moduli", "program": "dft", "structure_from": "HSE06+D3", "calculation": "small strains in HSE06", "notes": ["The DFT code strained the relaxed crystal in HSE06+D3. Its stresses are corrected for a coarse k-mesh by runs of r²SCAN+rVV10."], "values": {"Debye temperature": 952}, "minus_measured": {"Debye temperature": 13}, "vCPU_hours": 1.0, "longest_run": "r²SCAN+rVV10 relaxation in a fixed cell for the elastic constants (42 atoms, 4×4×4 k-mesh, 4 steps): 32 s on 16 vCPUs (AMD EPYC)"}, {"method": "HSE06, from the polycrystal's moduli", "program": "dft", "structure_from": "HSE06", "calculation": "small strains in HSE06", "notes": ["The DFT code strained the relaxed crystal in HSE06. Its stresses are corrected for a coarse k-mesh by runs of r²SCAN."], "values": {"Debye temperature": 950}, "minus_measured": {"Debye temperature": 11}, "vCPU_hours": 1.1, "longest_run": "r²SCAN relaxation in a fixed cell for the elastic constants (42 atoms, 4×4×4 k-mesh, 4 steps): 32 s on 16 vCPUs (Intel Xeon)"}, {"method": "HSEsol, from the polycrystal's moduli", "program": "dft", "structure_from": "HSEsol", "calculation": "small strains in a hybrid", "notes": ["The DFT code strained the relaxed crystal in HSEsol. Its stresses are corrected for a coarse k-mesh by runs of r²SCAN."], "values": {"Debye temperature": 947}, "minus_measured": {"Debye temperature": 8}, "vCPU_hours": 5.4, "longest_run": "HSEsol relaxation in a fixed cell for the elastic constants (42 atoms, 2×2×2 k-mesh, 3 steps): 6.5 min on 16 vCPUs (Intel Xeon)"}, {"method": "PBE0, from the polycrystal's moduli", "program": "dft", "structure_from": "PBE0", "calculation": "small strains in a hybrid", "notes": ["The DFT code strained the relaxed crystal in PBE0. Its stresses are corrected for a coarse k-mesh by runs of r²SCAN."], "values": {"Debye temperature": 950}, "minus_measured": {"Debye temperature": 11}, "vCPU_hours": 1.5, "longest_run": "r²SCAN relaxation in a fixed cell for the elastic constants (42 atoms, 4×4×4 k-mesh, 4 steps): 81 s on 16 vCPUs (Intel Xeon)"}, {"method": "r²SCAN0, from the polycrystal's moduli", "program": "dft", "structure_from": "r²SCAN0", "calculation": "small strains in a hybrid", "notes": ["The DFT code strained the relaxed crystal in r²SCAN0. Its stresses are corrected for a coarse k-mesh by runs of r²SCAN."], "values": {"Debye temperature": 969}, "minus_measured": {"Debye temperature": 30}, "vCPU_hours": 1.2, "longest_run": "r²SCAN relaxation in a fixed cell for the elastic constants (42 atoms, 4×4×4 k-mesh, 5 steps): 47 s on 16 vCPUs (AMD EPYC)"}, {"method": "r²SCANh, from the polycrystal's moduli", "program": "dft", "structure_from": "r²SCANh", "calculation": "small strains in a hybrid", "notes": ["The DFT code strained the relaxed crystal in r²SCANh. Its stresses are corrected for a coarse k-mesh by runs of r²SCAN."], "values": {"Debye temperature": 958}, "minus_measured": {"Debye temperature": 19}, "vCPU_hours": 1.3, "longest_run": "r²SCAN relaxation in a fixed cell for the elastic constants (42 atoms, 4×4×4 k-mesh, 4 steps): 85 s on 16 vCPUs (Intel Xeon)"}]}}